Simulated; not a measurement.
{"formula": "Li2O", "space_group": "Fm-3m", "property": "cell", "units": {"volume": "Å³ per atom", "a": "Å"}, "notes": ["The measured volume is a single paper's, mostly at room temperature, and other papers' can differ from it by 1 or 2%.", "A calculated cell leaves out zero-point and thermal expansion, unless its method names them.", "The starting structure is a measured one from the Crystallography Open Database, with 3 atoms in the primitive cell.", "A method without structure_from relaxed the crystal itself. Its time sums all of its runs on this crystal, with any search of magnetic orders. A method with structure_from starts from that ground state, whose runs its time leaves out, and so does one with relaxed_again_from, which then relaxes the crystal by its own method. Runs on elements and free atoms, which many crystals share, are mostly left out too. Machines differ, so like runs' times can differ severalfold. K-points are counted before symmetry."], "measured": [{"quantity": "volume", "value": 8.19, "conditions": "at an unlisted temperature", "source": "David et al., Journal of the American Chemical Society, 2007; COD 4121514"}, {"quantity": "a", "value": 4.614, "conditions": "at an unlisted temperature", "source": "David et al., Journal of the American Chemical Society, 2007; COD 4121514"}], "calculated": {"learned potentials": [{"method": "MACE-MPA-0 (a learned potential that was trained on PBE), at its own relaxed structure and not DFT's", "program": "UPET 0.3.1; MACE 0.3.16; ASE 3.30", "calculation": "a look by learned potentials", "values": {"volume": 8.45}, "minus_measured": {"volume": 0.26}, "vCPU_hours": 0.31, "longest_run": "The learned potentials MACE-MPA-0, PET-MAD, PET-OMat and PET-OMATPES, relaxation in each (22 atoms): 62 s on 4 vCPUs (AMD EPYC)", "time_is_shared_with": ["PET-MAD", "PET-OMATPES", "PET-OMat"]}, {"method": "PET-MAD (a learned potential that was trained on r²SCAN), at its own relaxed structure and not DFT's", "program": "UPET 0.3.1; MACE 0.3.16; ASE 3.30", "calculation": "a look by learned potentials", "values": {"volume": 7.97}, "minus_measured": {"volume": -0.22}, "vCPU_hours": 0.31, "longest_run": "The learned potentials MACE-MPA-0, PET-MAD, PET-OMat and PET-OMATPES, relaxation in each (22 atoms): 62 s on 4 vCPUs (AMD EPYC)", "time_is_shared_with": ["PET-OMATPES", "PET-OMat", "MACE-MPA-0"]}, {"method": "PET-OMat (a learned potential that was trained on PBE), at its own relaxed structure and not DFT's", "program": "UPET 0.3.1; MACE 0.3.16; ASE 3.30", "calculation": "a look by learned potentials", "values": {"volume": 8.26}, "minus_measured": {"volume": 0.07}, "vCPU_hours": 0.31, "longest_run": "The learned potentials MACE-MPA-0, PET-MAD, PET-OMat and PET-OMATPES, relaxation in each (22 atoms): 62 s on 4 vCPUs (AMD EPYC)", "time_is_shared_with": ["PET-MAD", "PET-OMATPES", "MACE-MPA-0"]}, {"method": "PET-OMATPES (a learned potential that was trained on r²SCAN), at its own relaxed structure and not DFT's", "program": "UPET 0.3.1; MACE 0.3.16; ASE 3.30", "calculation": "a look by learned potentials", "values": {"volume": 7.92}, "minus_measured": {"volume": -0.27}, "vCPU_hours": 0.31, "longest_run": "The learned potentials MACE-MPA-0, PET-MAD, PET-OMat and PET-OMATPES, relaxation in each (22 atoms): 62 s on 4 vCPUs (AMD EPYC)", "time_is_shared_with": ["PET-MAD", "PET-OMat", "MACE-MPA-0"]}], "the local density approximation": [{"method": "LDA", "program": "our DFT code", "values": {"volume": 7.56, "a": 4.493}, "minus_measured": {"volume": -0.63, "a": -0.121}, "volume_above_measured_percent": -7.6, "vCPU_hours": 0.012, "longest_run": "Our DFT code, LDA relaxation (3 atoms, 7×7×7 k-mesh, 4 steps): 3 s on 4 vCPUs (Intel Xeon)"}], "GGAs": [{"method": "AM05", "program": "VASP 6.6.1", "values": {"volume": 8.12, "a": 4.603}, "minus_measured": {"volume": -0.07, "a": -0.011}, "volume_above_measured_percent": -0.7}, {"method": "BLYP", "program": "our DFT code", "values": {"volume": 8.32, "a": 4.639}, "minus_measured": {"volume": 0.13, "a": 0.025}, "volume_above_measured_percent": 1.7, "vCPU_hours": 0.012, "longest_run": "Our DFT code, BLYP relaxation (3 atoms, 7×7×7 k-mesh, 5 steps): 4 s on 4 vCPUs (Intel Xeon)"}, {"method": "PBE", "program": "VASP 6.6.1", "values": {"volume": 8.26, "a": 4.629}, "minus_measured": {"volume": 0.07, "a": 0.015}, "volume_above_measured_percent": 1.0}, {"method": "PBE", "program": "our DFT code", "values": {"volume": 8.25, "a": 4.626}, "minus_measured": {"volume": 0.06, "a": 0.012}, "volume_above_measured_percent": 0.8, "vCPU_hours": 0.014, "longest_run": "Our DFT code, PBE single point (3 atoms, 7×7×7 k-mesh, spin-polarised): 3 s on 4 vCPUs (Intel Xeon)"}, {"method": "PBEsol", "program": "our DFT code", "values": {"volume": 8.0, "a": 4.58}, "minus_measured": {"volume": -0.19, "a": -0.034}, "volume_above_measured_percent": -2.2, "vCPU_hours": 0.012, "longest_run": "Our DFT code, PBEsol relaxation (3 atoms, 7×7×7 k-mesh, 4 steps): 3 s on 4 vCPUs (Intel Xeon)"}, {"method": "PBEsol", "program": "VASP 6.6.1", "values": {"volume": 8.02, "a": 4.583}, "minus_measured": {"volume": -0.17, "a": -0.031}, "volume_above_measured_percent": -2.0}, {"method": "revPBE", "program": "our DFT code", "values": {"volume": 8.57, "a": 4.685}, "minus_measured": {"volume": 0.38, "a": 0.071}, "volume_above_measured_percent": 4.7, "vCPU_hours": 0.013, "longest_run": "Our DFT code, revPBE relaxation (3 atoms, 7×7×7 k-mesh, 7 steps): 5 s on 4 vCPUs (Intel Xeon)"}, {"method": "RPBE", "program": "our DFT code", "values": {"volume": 8.63, "a": 4.697}, "minus_measured": {"volume": 0.44, "a": 0.083}, "volume_above_measured_percent": 5.5, "vCPU_hours": 0.012, "longest_run": "Our DFT code, RPBE relaxation (3 atoms, 7×7×7 k-mesh, 6 steps): 4 s on 4 vCPUs (Intel Xeon)"}, {"method": "PBEsol, at 300 K with vibrations, on the crystal relaxed again in that", "program": "Our DFT code; the learned potential PET-OMAD; the learned potential PET-MAD; the learned potential PET-OMat", "relaxed_again_from": "r²SCAN", "calculation": "quasi-harmonic phonons", "notes": ["Learned potentials only chose its wavevectors and screened its stability."], "values": {"volume": 8.29}, "details": {"volume": "and 8.00 without them"}, "minus_measured": {"volume": 0.1}, "vCPU_hours": 0.22, "longest_run": "Our DFT code, PBEsol single point (12 atoms, 100 k-points): 7 s on 4 vCPUs (Intel Xeon)"}], "GGAs with dispersion forces": [{"method": "BEEF-vdW", "program": "VASP 6.6.1", "values": {"volume": 8.38, "a": 4.65}, "minus_measured": {"volume": 0.19, "a": 0.036}, "volume_above_measured_percent": 2.4}, {"method": "optB86b-vdW", "program": "VASP 6.6.1", "values": {"volume": 8.13, "a": 4.604}, "minus_measured": {"volume": -0.06, "a": -0.01}, "volume_above_measured_percent": -0.7}, {"method": "optB88-vdW", "program": "VASP 6.6.1", "values": {"volume": 8.11, "a": 4.6}, "minus_measured": {"volume": -0.08, "a": -0.014}, "volume_above_measured_percent": -0.9}, {"method": "PBE+D3", "program": "our DFT code", "values": {"volume": 7.72, "a": 4.524}, "minus_measured": {"volume": -0.47, "a": -0.09}, "volume_above_measured_percent": -5.7, "vCPU_hours": 0.013, "longest_run": "Our DFT code, PBE+D3 single point (3 atoms, 7×7×7 k-mesh, spin-polarised): 3 s on 4 vCPUs (Intel Xeon)"}, {"method": "rev-vdW-DF2", "program": "VASP 6.6.1", "values": {"volume": 8.13, "a": 4.604}, "minus_measured": {"volume": -0.06, "a": -0.01}, "volume_above_measured_percent": -0.7}, {"method": "revPBE+D3", "program": "our DFT code", "values": {"volume": 7.49, "a": 4.479}, "minus_measured": {"volume": -0.7, "a": -0.135}, "volume_above_measured_percent": -8.5, "vCPU_hours": 0.016, "longest_run": "Our DFT code, revPBE+D3 relaxation (3 atoms, 7×7×7 k-mesh, 5 steps): 4 s on 4 vCPUs (Intel Xeon)"}, {"method": "rVV10", "program": "VASP 6.6.1", "values": {"volume": 8.19, "a": 4.615}, "minus_measured": {"volume": 0.0, "a": 0.001}, "volume_above_measured_percent": 0.1}, {"method": "vdW-DF-cx", "program": "VASP 6.6.1", "values": {"volume": 8.25, "a": 4.626}, "minus_measured": {"volume": 0.06, "a": 0.012}, "volume_above_measured_percent": 0.8}, {"method": "vdW-DF2", "program": "VASP 6.6.1", "values": {"volume": 8.35, "a": 4.645}, "minus_measured": {"volume": 0.16, "a": 0.031}, "volume_above_measured_percent": 2.0}, {"method": "vdW-DF3-opt2", "program": "VASP 6.6.1", "values": {"volume": 8.05, "a": 4.589}, "minus_measured": {"volume": -0.14, "a": -0.025}, "volume_above_measured_percent": -1.6}], "meta-GGAs": [{"method": "LAK", "program": "VASP 6.6.1", "values": {"volume": 8.1, "a": 4.597}, "minus_measured": {"volume": -0.09, "a": -0.017}, "volume_above_measured_percent": -1.1}, {"method": "MS2", "program": "VASP 6.6.1", "values": {"volume": 7.87, "a": 4.554}, "minus_measured": {"volume": -0.32, "a": -0.06}, "volume_above_measured_percent": -3.9}, {"method": "r²SCAN", "program": "our DFT code", "values": {"volume": 7.97, "a": 4.573}, "minus_measured": {"volume": -0.22, "a": -0.041}, "volume_above_measured_percent": -2.7, "vCPU_hours": 0.0089, "longest_run": "Our DFT code, r²SCAN single point (3 atoms, 7×7×7 k-mesh, spin-polarised): 2 s on 4 vCPUs (Intel Xeon)"}, {"method": "r²SCAN", "program": "VASP 6.6.1", "values": {"volume": 8.03, "a": 4.584}, "minus_measured": {"volume": -0.16, "a": -0.03}, "volume_above_measured_percent": -1.9}, {"method": "r²SCAN", "program": "ABINIT 10.8.3", "values": {"volume": 8.03, "a": 4.584}, "minus_measured": {"volume": -0.16, "a": -0.03}, "volume_above_measured_percent": -1.9}, {"method": "r²SCAN+D3", "program": "our DFT code", "values": {"volume": 7.73, "a": 4.527}, "minus_measured": {"volume": -0.46, "a": -0.087}, "volume_above_measured_percent": -5.5, "vCPU_hours": 0.017, "longest_run": "Our DFT code, r²SCAN+D3 single point (3 atoms, 7×7×7 k-mesh, spin-polarised): 4 s on 4 vCPUs (Intel Xeon)"}, {"method": "r²SCAN+D4", "program": "our DFT code", "values": {"volume": 7.9, "a": 4.56}, "minus_measured": {"volume": -0.29, "a": -0.054}, "volume_above_measured_percent": -3.5, "vCPU_hours": 0.019, "longest_run": "Our DFT code, r²SCAN+D4 relaxation (3 atoms, 7×7×7 k-mesh, 4 steps): 5 s on 4 vCPUs (Intel Xeon)"}, {"method": "r²SCAN+rVV10", "program": "our DFT code", "values": {"volume": 7.91, "a": 4.562}, "minus_measured": {"volume": -0.28, "a": -0.052}, "volume_above_measured_percent": -3.3, "vCPU_hours": 0.024, "longest_run": "Our DFT code, r²SCAN+rVV10 single point (3 atoms, 7×7×7 k-mesh, spin-polarised): 6 s on 4 vCPUs (Intel Xeon)"}, {"method": "SCAN", "program": "VASP 6.6.1", "values": {"volume": 7.94, "a": 4.568}, "minus_measured": {"volume": -0.25, "a": -0.046}, "volume_above_measured_percent": -3.0}, {"method": "r²SCAN, at 300 K with vibrations", "program": "Our DFT code; the learned potential PET-OMAD; the learned potential PET-MAD; the learned potential PET-OMat", "structure_from": "r²SCAN", "calculation": "quasi-harmonic phonons", "notes": ["Learned potentials only chose its wavevectors and screened its stability."], "values": {"volume": 8.24}, "details": {"volume": "and 7.97 without them"}, "minus_measured": {"volume": 0.05}, "vCPU_hours": 0.45, "longest_run": "Our DFT code, r²SCAN single point (12 atoms, 112 k-points): 24 s on 4 vCPUs (Intel Xeon)"}], "hybrid functionals": [{"method": "B3LYP", "program": "our DFT code", "values": {"volume": 8.02, "a": 4.582}, "minus_measured": {"volume": -0.17, "a": -0.032}, "volume_above_measured_percent": -2.1, "vCPU_hours": 0.047, "longest_run": "Our DFT code, B3LYP relaxation (3 atoms, 5×5×5 k-mesh, 4 steps): 6 s on 16 vCPUs (Intel Xeon)"}, {"method": "HSE06", "program": "our DFT code", "values": {"volume": 7.94, "a": 4.567}, "minus_measured": {"volume": -0.25, "a": -0.047}, "volume_above_measured_percent": -3.1, "vCPU_hours": 0.12, "longest_run": "Our DFT code, HSE06 relaxation (3 atoms, 5×5×5 k-mesh, 4 steps): 18 s on 16 vCPUs (Intel Xeon)"}, {"method": "HSE06", "program": "VASP 6.6.1", "values": {"volume": 7.95, "a": 4.569}, "minus_measured": {"volume": -0.24, "a": -0.045}, "volume_above_measured_percent": -2.9}, {"method": "HSE06+D3", "program": "our DFT code", "values": {"volume": 7.38, "a": 4.457}, "minus_measured": {"volume": -0.81, "a": -0.157}, "volume_above_measured_percent": -9.8, "vCPU_hours": 0.061, "longest_run": "Our DFT code, r²SCAN+rVV10 single point (3 atoms, 7×7×7 k-mesh, spin-polarised): 6 s on 4 vCPUs (Intel Xeon)"}, {"method": "HSEsol", "program": "our DFT code", "values": {"volume": 7.77, "a": 4.534}, "minus_measured": {"volume": -0.42, "a": -0.08}, "volume_above_measured_percent": -5.1, "vCPU_hours": 0.17, "longest_run": "Our DFT code, HSEsol relaxation (3 atoms, 5×5×5 k-mesh, 4 steps): 30 s on 16 vCPUs (Intel Xeon)"}, {"method": "PBE0", "program": "our DFT code", "values": {"volume": 7.94, "a": 4.568}, "minus_measured": {"volume": -0.25, "a": -0.046}, "volume_above_measured_percent": -3.0, "vCPU_hours": 0.18, "longest_run": "Our DFT code, PBE0 relaxation (3 atoms, 5×5×5 k-mesh, 4 steps): 31 s on 16 vCPUs (Intel Xeon)"}, {"method": "r²SCAN0", "program": "our DFT code", "values": {"volume": 7.78, "a": 4.537}, "minus_measured": {"volume": -0.41, "a": -0.077}, "volume_above_measured_percent": -4.9, "vCPU_hours": 0.088, "longest_run": "Our DFT code, r²SCAN0 relaxation (3 atoms, 5×5×5 k-mesh, 4 steps): 12 s on 16 vCPUs (Intel Xeon)"}, {"method": "r²SCANh", "program": "our DFT code", "values": {"volume": 7.89, "a": 4.559}, "minus_measured": {"volume": -0.3, "a": -0.055}, "volume_above_measured_percent": -3.6, "vCPU_hours": 0.041, "longest_run": "Our DFT code, r²SCANh relaxation (3 atoms, 5×5×5 k-mesh, 4 steps): 4 s on 16 vCPUs (Intel Xeon)"}], "quantum Monte Carlo and coupled clusters": [{"method": "AFQMC", "program": "Our DFT code; VASP 6.6.1", "structure_from": "r²SCAN", "calculation": "AFQMC on the volume", "qualified_as": {"volume": "in a supercell of 12 atoms, carried to the infinite crystal by the RPA"}, "uncertainty_of_the_calculation": {"volume": 0.11}, "notes": ["Our DFT code calculated the energy by auxiliary-field quantum Monte Carlo (AFQMC) at 7.21, 7.97 and 8.81 Å³ per atom, in a supercell of 12 atoms at one k-point, with a basis made from PBEsol's orbitals. VASP carried it to the infinite crystal by the random-phase approximation (RPA) on Hartree–Fock orbitals."], "values": {"volume": 8.05}, "minus_measured": {"volume": -0.14}}]}, "without_a_value": [{"methods": ["revTPSS in VASP"], "why": "Our set-up doesn't run it."}, {"methods": ["r²SCAN-L in VASP"], "why": "Our set-up doesn't run it."}, {"methods": ["OFR2 in VASP"], "why": "Our set-up doesn't run it."}]}